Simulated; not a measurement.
{"formula": "K2O2", "space_group": "Cmce", "property": "formation and cohesive energy", "units": {"formation energy": "eV per atom", "cohesive energy": "eV per atom"}, "notes": ["A measured enthalpy of formation is usually for about 298 K, and from the elements in their standard states. It includes zero-point motion and the heat that the compound and its elements take up from 0 K, which a calculated formation energy leaves out.", "The measured volume is a single paper's, mostly at room temperature, and other papers' can differ from it by 1 or 2%.", "The starting structure is a measured one from the Crystallography Open Database, with 8 atoms in the primitive cell.", "A method without structure_from relaxed the crystal itself. Its time sums all of its runs on this crystal, with any search of magnetic orders. A method with structure_from starts from that ground state, whose runs its time leaves out, and so does one with relaxed_again_from, which then relaxes the crystal by its own method. Runs on elements and free atoms, which many crystals share, are mostly left out too. Machines differ, so like runs' times can differ severalfold. K-points are counted before symmetry."], "measured": [{"quantity": "enthalpy of formation", "value": -1.282, "conditions": "at room temperature, taken here to be of the form with space group Cmce", "source": "quoted by Friedrich et al., arXiv:1811.08952, 2018"}, {"quantity": "cohesive energy", "value": 3.03, "conditions": "as an enthalpy, which we made from the first enthalpy of formation above and the elements' measured enthalpies of atomisation at 298 K", "source": "for the elements, Cox et al., CODATA Key Values for Thermodynamics, 1989", "remark": "Vibrations, and the free atoms' spin–orbit coupling, usually put such a value below the cohesive energy that is calculated without them, most of all with light or with heavy elements."}], "calculated": {"learned potentials": [{"method": "MACE-MPA-0 (a learned potential that was trained on PBE), at its own relaxed structure and not DFT's", "program": "UPET 0.3.1; MACE 0.3.16; ASE 3.30", "values": {"formation energy": -0.997}, "minus_measured": {"formation energy": 0.285}, "vCPU_hours": 0.44, "longest_run": "The learned potentials MACE-MPA-0, PET-MAD, PET-OMat and PET-OMATPES, relaxation in each (20 atoms): 57 s on 4 vCPUs (AMD EPYC)", "time_is_shared_with": ["PET-MAD", "PET-OMATPES", "PET-OMat"]}, {"method": "PET-MAD (a learned potential that was trained on r²SCAN), at its own relaxed structure and not DFT's", "program": "UPET 0.3.1; MACE 0.3.16; ASE 3.30", "values": {"formation energy": -1.194}, "minus_measured": {"formation energy": 0.088}, "vCPU_hours": 0.44, "longest_run": "The learned potentials MACE-MPA-0, PET-MAD, PET-OMat and PET-OMATPES, relaxation in each (20 atoms): 57 s on 4 vCPUs (AMD EPYC)", "time_is_shared_with": ["PET-OMATPES", "PET-OMat", "MACE-MPA-0"]}, {"method": "PET-OMat (a learned potential that was trained on PBE), at its own relaxed structure and not DFT's", "program": "UPET 0.3.1; MACE 0.3.16; ASE 3.30", "values": {"formation energy": -1.065}, "minus_measured": {"formation energy": 0.217}, "vCPU_hours": 0.44, "longest_run": "The learned potentials MACE-MPA-0, PET-MAD, PET-OMat and PET-OMATPES, relaxation in each (20 atoms): 57 s on 4 vCPUs (AMD EPYC)", "time_is_shared_with": ["PET-MAD", "PET-OMATPES", "MACE-MPA-0"]}, {"method": "PET-OMATPES (a learned potential that was trained on r²SCAN), at its own relaxed structure and not DFT's", "program": "UPET 0.3.1; MACE 0.3.16; ASE 3.30", "values": {"formation energy": -1.223}, "minus_measured": {"formation energy": 0.059}, "vCPU_hours": 0.44, "longest_run": "The learned potentials MACE-MPA-0, PET-MAD, PET-OMat and PET-OMATPES, relaxation in each (20 atoms): 57 s on 4 vCPUs (AMD EPYC)", "time_is_shared_with": ["PET-MAD", "PET-OMat", "MACE-MPA-0"]}], "the local density approximation": [{"method": "LDA", "program": "our DFT code", "notes": ["Its PAW files were made for PBE, and in tests two programs' LDA formation energies typically differed by 0.01 eV per atom, and by 0.02 in oxides."], "values": {"formation energy": -1.338}, "minus_measured": {"formation energy": -0.056}, "volume_above_measured_percent": -9.6, "vCPU_hours": 0.031, "longest_run": "Our DFT code, LDA single point with band energies (8 atoms, 72 k-points, bands at 101 k-points): 9 s on 4 vCPUs (AMD EPYC)"}], "GGAs": [{"method": "BLYP", "program": "our DFT code", "values": {"formation energy": -1.145}, "minus_measured": {"formation energy": 0.137}, "volume_above_measured_percent": 6.8, "vCPU_hours": 0.033, "longest_run": "Our DFT code, BLYP single point with band energies (8 atoms, 72 k-points, bands at 92 k-points): 9 s on 4 vCPUs (AMD EPYC)"}, {"method": "PBE", "program": "VASP 6.6.1", "values": {"formation energy": -1.052}, "minus_measured": {"formation energy": 0.23}, "volume_above_measured_percent": 3.1}, {"method": "PBE", "program": "our DFT code", "values": {"formation energy": -1.048}, "minus_measured": {"formation energy": 0.234}, "volume_above_measured_percent": 3.2, "vCPU_hours": 0.032, "longest_run": "Our DFT code, PBE single point with band energies (8 atoms, 72 k-points, bands at 92 k-points): 9 s on 4 vCPUs (AMD EPYC)"}, {"method": "PBEsol", "program": "our DFT code", "values": {"formation energy": -1.106}, "minus_measured": {"formation energy": 0.176}, "volume_above_measured_percent": -3.2, "vCPU_hours": 0.036, "longest_run": "Our DFT code, PBEsol single point with band energies (8 atoms, 72 k-points, bands at 101 k-points): 9 s on 4 vCPUs (AMD EPYC)"}, {"method": "PBEsol", "program": "VASP 6.6.1", "values": {"formation energy": -1.115}, "minus_measured": {"formation energy": 0.167}, "volume_above_measured_percent": -3.3}, {"method": "revPBE", "program": "our DFT code", "values": {"formation energy": -0.925}, "minus_measured": {"formation energy": 0.357}, "volume_above_measured_percent": 9.6, "vCPU_hours": 0.032, "longest_run": "Our DFT code, revPBE single point (8 atoms, 216 k-points): 7 s on 4 vCPUs (AMD EPYC)"}, {"method": "RPBE", "program": "our DFT code", "values": {"formation energy": -0.918}, "minus_measured": {"formation energy": 0.364}, "volume_above_measured_percent": 11.3, "vCPU_hours": 0.039, "longest_run": "Our DFT code, RPBE single point with band energies (8 atoms, 72 k-points, bands at 80 k-points): 10 s on 4 vCPUs (AMD EPYC)"}], "GGAs with dispersion forces": [{"method": "BEEF-vdW", "program": "VASP 6.6.1", "values": {"formation energy": -1.099}, "minus_measured": {"formation energy": 0.183}, "volume_above_measured_percent": 6.2}, {"method": "optB86b-vdW", "program": "VASP 6.6.1", "values": {"formation energy": -1.23}, "minus_measured": {"formation energy": 0.052}, "volume_above_measured_percent": -1.9}, {"method": "optB88-vdW", "program": "VASP 6.6.1", "values": {"formation energy": -1.303}, "minus_measured": {"formation energy": -0.021}, "volume_above_measured_percent": -1.5}, {"method": "PBE+D3", "program": "our DFT code", "values": {"formation energy": -1.159}, "minus_measured": {"formation energy": 0.123}, "volume_above_measured_percent": -1.1, "vCPU_hours": 0.036, "longest_run": "Our DFT code, PBE+D3 single point with band energies (8 atoms, 72 k-points, bands at 92 k-points): 10 s on 4 vCPUs (AMD EPYC)"}, {"method": "rev-vdW-DF2", "program": "VASP 6.6.1", "values": {"formation energy": -1.207}, "minus_measured": {"formation energy": 0.075}, "volume_above_measured_percent": -1.3}, {"method": "revPBE+D3", "program": "our DFT code", "values": {"formation energy": -1.124}, "minus_measured": {"formation energy": 0.158}, "volume_above_measured_percent": 1.2, "vCPU_hours": 0.033, "longest_run": "Our DFT code, revPBE+D3 single point with band energies (8 atoms, 72 k-points, bands at 92 k-points): 9 s on 4 vCPUs (AMD EPYC)"}, {"method": "rVV10", "program": "VASP 6.6.1", "values": {"formation energy": -1.251}, "minus_measured": {"formation energy": 0.031}, "volume_above_measured_percent": -0.7}, {"method": "vdW-DF-cx", "program": "VASP 6.6.1", "values": {"formation energy": -1.168}, "minus_measured": {"formation energy": 0.114}, "volume_above_measured_percent": -1.7}, {"method": "vdW-DF2", "program": "VASP 6.6.1", "values": {"formation energy": -1.356}, "minus_measured": {"formation energy": -0.074}, "volume_above_measured_percent": 4.6}, {"method": "vdW-DF3-opt2", "program": "VASP 6.6.1", "values": {"formation energy": -1.238}, "minus_measured": {"formation energy": 0.044}, "volume_above_measured_percent": -2.5}, {"method": "BEEF-vdW, with its ensemble's spread", "program": "VASP 6.6.1", "relaxed_again_from": "r²SCAN", "uncertainty_of_the_calculation": {"formation energy": 0.22}, "values": {"formation energy": -1.099}, "minus_measured": {"formation energy": 0.183}}], "meta-GGAs": [{"method": "LAK", "program": "VASP 6.6.1", "values": {"formation energy": -1.24}, "minus_measured": {"formation energy": 0.042}, "volume_above_measured_percent": -1.8}, {"method": "MS2", "program": "VASP 6.6.1", "values": {"formation energy": -1.139}, "minus_measured": {"formation energy": 0.143}, "volume_above_measured_percent": -0.9}, {"method": "revTPSS", "program": "VASP 6.6.1", "notes": ["In our tests this functional took one or more elements, which it isn't run on, to energies that seem too low by over 0.1 eV per atom. A compound could do the same."], "values": {"formation energy": -1.066}, "minus_measured": {"formation energy": 0.216}, "volume_above_measured_percent": 0.7}, {"method": "r²SCAN", "program": "our DFT code", "values": {"formation energy": -1.18, "cohesive energy": 3.03}, "minus_measured": {"formation energy": 0.102, "cohesive energy": 0.0}, "volume_above_measured_percent": -1.6, "vCPU_hours": 0.038, "longest_run": "Our DFT code, r²SCAN single point (8 atoms, 72 k-points, spin-polarised): 8 s on 4 vCPUs (AMD EPYC)"}, {"method": "r²SCAN", "program": "VASP 6.6.1", "values": {"formation energy": -1.188, "cohesive energy": 3.02}, "minus_measured": {"formation energy": 0.094, "cohesive energy": -0.01}, "volume_above_measured_percent": -1.7}, {"method": "r²SCAN", "program": "ABINIT 10.8.3", "notes": ["With this program's PAW files, the formation energies of some oxides, nitrides and fluorides lay 0.04 to 0.07 eV per atom from another program's in tests."], "values": {"formation energy": -1.177}, "minus_measured": {"formation energy": 0.105}, "volume_above_measured_percent": -1.0}, {"method": "r²SCAN+D3", "program": "our DFT code", "values": {"formation energy": -1.239}, "minus_measured": {"formation energy": 0.043}, "volume_above_measured_percent": -3.5, "vCPU_hours": 0.043, "longest_run": "Our DFT code, r²SCAN+D3 single point with band energies (8 atoms, 72 k-points, bands at 101 k-points): 10 s on 4 vCPUs (AMD EPYC)"}, {"method": "r²SCAN+D4", "program": "our DFT code", "values": {"formation energy": -1.204}, "minus_measured": {"formation energy": 0.078}, "volume_above_measured_percent": -2.5, "vCPU_hours": 0.039, "longest_run": "Our DFT code, r²SCAN+D4 single point with band energies (8 atoms, 72 k-points, bands at 92 k-points): 10 s on 4 vCPUs (AMD EPYC)"}, {"method": "r²SCAN+rVV10", "program": "our DFT code", "values": {"formation energy": -1.229, "cohesive energy": 3.11}, "minus_measured": {"formation energy": 0.053, "cohesive energy": 0.08}, "volume_above_measured_percent": -3.6, "vCPU_hours": 0.047, "longest_run": "Our DFT code, r²SCAN+rVV10 single point with band energies (8 atoms, 72 k-points, bands at 101 k-points): 11 s on 4 vCPUs (AMD EPYC)"}, {"method": "SCAN", "program": "VASP 6.6.1", "values": {"formation energy": -1.219}, "minus_measured": {"formation energy": 0.063}, "volume_above_measured_percent": -2.8}], "hybrid functionals": [{"method": "B3LYP", "program": "our DFT code", "values": {"formation energy": -1.167}, "minus_measured": {"formation energy": 0.115}, "volume_above_measured_percent": 2.7, "vCPU_hours": 0.15, "longest_run": "Our DFT code, B3LYP relaxation (8 atoms, 32 k-points, 5 steps): 15 s on 16 vCPUs (AMD EPYC)"}, {"method": "HSE06", "program": "our DFT code", "values": {"formation energy": -1.026}, "minus_measured": {"formation energy": 0.256}, "volume_above_measured_percent": 0.0, "vCPU_hours": 0.13, "longest_run": "Our DFT code, HSE06 relaxation (8 atoms, 32 k-points, 5 steps): 11 s on 16 vCPUs (AMD EPYC)"}, {"method": "HSE06", "program": "VASP 6.6.1", "values": {"formation energy": -1.034}, "minus_measured": {"formation energy": 0.248}, "volume_above_measured_percent": -0.8}, {"method": "HSE06+D3", "program": "our DFT code", "values": {"formation energy": -1.18}, "minus_measured": {"formation energy": 0.102}, "volume_above_measured_percent": -5.6, "vCPU_hours": 0.14, "longest_run": "Our DFT code, HSE06+D3 relaxation (8 atoms, 32 k-points, 4 steps): 10 s on 16 vCPUs (AMD EPYC)"}, {"method": "HSEsol", "program": "our DFT code", "values": {"formation energy": -1.09}, "minus_measured": {"formation energy": 0.192}, "volume_above_measured_percent": -4.6, "vCPU_hours": 0.36, "longest_run": "Our DFT code, HSEsol relaxation (8 atoms, 32 k-points, 5 steps): 48 s on 16 vCPUs (Intel Xeon)"}, {"method": "PBE0", "program": "our DFT code", "values": {"formation energy": -1.04}, "minus_measured": {"formation energy": 0.242}, "volume_above_measured_percent": -0.4, "vCPU_hours": 0.15, "longest_run": "Our DFT code, PBE0 relaxation (8 atoms, 32 k-points, 4 steps): 13 s on 16 vCPUs (AMD EPYC)"}, {"method": "r²SCAN0", "program": "our DFT code", "values": {"formation energy": -1.132}, "minus_measured": {"formation energy": 0.15}, "volume_above_measured_percent": -3.1, "vCPU_hours": 0.16, "longest_run": "Our DFT code, r²SCAN0 relaxation (8 atoms, 32 k-points, 4 steps): 12 s on 16 vCPUs (AMD EPYC)"}, {"method": "r²SCANh", "program": "our DFT code", "values": {"formation energy": -1.16}, "minus_measured": {"formation energy": 0.122}, "volume_above_measured_percent": -2.2, "vCPU_hours": 0.19, "longest_run": "Our DFT code, r²SCANh single point with band energies (8 atoms, 64 k-points, bands at 3 k-points): 20 s on 16 vCPUs (AMD EPYC)"}], "the RPA": [{"method": "RPA", "program": "VASP 6.6.1", "structure_from": "r²SCAN", "uncertainty_of_the_calculation": {"formation energy": 0.03}, "notes": ["The RPA's orbitals, r²SCAN's and not PBEsol's, were chosen here partly because they matched measured energies and volumes slightly better, in tests that may have included this crystal."], "values": {"formation energy": -1.24}, "minus_measured": {"formation energy": 0.04}}], "quantum Monte Carlo and coupled clusters": [{"method": "AFQMC", "program": "Our DFT code; VASP 6.6.1", "structure_from": "r²SCAN", "uncertainty_of_the_calculation": {"cohesive energy": 0.09}, "notes": ["Our DFT code calculated the energy by auxiliary-field quantum Monte Carlo (AFQMC) for the structure that r²SCAN relaxed, in a supercell of 8 atoms at one k-point, with a basis made from PBEsol's orbitals. VASP carried it to the infinite crystal by the random-phase approximation (RPA) on Hartree–Fock orbitals."], "values": {"cohesive energy": 3.0}, "minus_measured": {"cohesive energy": -0.03}}, {"method": "diffusion Monte Carlo", "program": "QMCPACK 4.4.0; Quantum ESPRESSO 7.5", "structure_from": "r²SCAN", "uncertainty_of_the_calculation": {"cohesive energy": 0.09}, "values": {"cohesive energy": 2.96}, "minus_measured": {"cohesive energy": -0.07}, "notes_on_the_results": {"notes": ["This set-up makes bonds among N, O and F atoms too weak, so the cohesive energy of K₂O₂ may be up to 0.09 eV per atom too low, beyond its error."]}}]}, "without_a_value": [{"methods": ["AM05 in VASP"], "why": "It ran, and gave no value of this that we count. Its report says: Elemental O couldn't be calculated in AM05, so there is no formation energy."}, {"methods": ["r²SCAN-L in VASP"], "why": "Our set-up doesn't run it."}, {"methods": ["OFR2 in VASP"], "why": "Our set-up doesn't run it."}]}